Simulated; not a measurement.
{"formula": "KBr", "space_group": "Fm-3m", "property": "heat capacity and entropy", "units": {"heat capacity": "J/(K·mol of atoms)", "standard entropy": "J/(K·mol of atoms)"}, "notes": ["A measured heat capacity is at constant pressure, and so tends to lie above one at constant volume. It also includes any share of the spins and of the conduction electrons.", "A measured entropy includes any share of the spins and of the conduction electrons, and what expansion adds, which a value at a fixed volume leaves out.", "The starting structure is a measured one from the Crystallography Open Database, with 2 atoms in the primitive cell.", "A method without structure_from relaxed the crystal itself. Its time sums all of its runs on this crystal, with any search of magnetic orders. A method with structure_from starts from that ground state, whose runs its time leaves out, and so does one with relaxed_again_from, which then relaxes the crystal by its own method. Runs on elements and free atoms, which many crystals share, are mostly left out too. Machines differ, so like runs' times can differ severalfold. K-points are counted before symmetry."], "measured": [{"quantity": "heat capacity", "value": 26.15, "conditions": "at 300 K", "source": "quoted by Nath et al., arXiv:1603.06924, 2016"}, {"quantity": "standard entropy", "value": 47.95, "conditions": "at 298 K", "source": "quoted by the CRC Handbook of Chemistry and Physics, 2000"}], "calculated": {"learned potentials": [{"method": "PET-MAD", "program": "the learned potential PET-MAD", "relaxed_again_from": "r²SCAN+rVV10", "calculation": "harmonic phonons in a learned potential", "qualified_as": {"heat capacity": "harmonic, at constant volume, on a structure that the potential relaxed and DFT didn't, at 298 K", "standard entropy": "harmonic, on a structure that the potential relaxed and DFT didn't, at 298 K"}, "values": {"heat capacity": 24.5, "standard entropy": 47.7}, "minus_measured": {"heat capacity": -1.6, "standard entropy": -0.2}, "vCPU_hours": 0.024, "longest_run": "phonopy, phonon spectrum and thermal properties from given force constants (2 atoms): 2 s on 4 vCPUs (AMD EPYC)"}, {"method": "PET-MAD, quasi-harmonic to first order, at constant pressure, on a structure that the potential relaxed and DFT didn't, at 300 K", "program": "the learned potential PET-MAD", "relaxed_again_from": "r²SCAN+rVV10", "calculation": "quasi-harmonic phonons in a learned potential", "values": {"heat capacity": 25.7}, "minus_measured": {"heat capacity": -0.4}, "vCPU_hours": 0.042, "longest_run": "The learned potential PET-MAD, relaxation, and quasi-harmonic phonons in supercells (2-atom unit cell): 26 s on 4 vCPUs (AMD EPYC)"}, {"method": "PET-OMAD", "program": "the learned potential PET-OMAD", "relaxed_again_from": "r²SCAN+rVV10", "calculation": "harmonic phonons in a learned potential", "qualified_as": {"heat capacity": "harmonic, at constant volume, on a structure that the potential relaxed and DFT didn't, at 298 K", "standard entropy": "harmonic, on a structure that the potential relaxed and DFT didn't, at 298 K"}, "values": {"heat capacity": 24.5, "standard entropy": 48.9}, "minus_measured": {"heat capacity": -1.6, "standard entropy": 0.9}, "vCPU_hours": 0.023, "longest_run": "phonopy, phonon spectrum and thermal properties from given force constants (2 atoms): 2 s on 4 vCPUs (AMD EPYC)"}, {"method": "PET-OMAD, quasi-harmonic to first order, at constant pressure, on a structure that the potential relaxed and DFT didn't, at 300 K", "program": "the learned potential PET-OMAD", "relaxed_again_from": "r²SCAN+rVV10", "calculation": "quasi-harmonic phonons in a learned potential", "values": {"heat capacity": 26.1}, "minus_measured": {"heat capacity": 0.0}, "vCPU_hours": 0.036, "longest_run": "The learned potential PET-OMAD, relaxation, and quasi-harmonic phonons in supercells (2-atom unit cell): 24 s on 4 vCPUs (AMD EPYC)"}, {"method": "PET-OMat", "program": "the learned potential PET-OMat", "relaxed_again_from": "r²SCAN+rVV10", "calculation": "harmonic phonons in a learned potential", "qualified_as": {"heat capacity": "harmonic, at constant volume, on a structure that the potential relaxed and DFT didn't, at 298 K", "standard entropy": "harmonic, on a structure that the potential relaxed and DFT didn't, at 298 K"}, "values": {"heat capacity": 24.6, "standard entropy": 50.1}, "minus_measured": {"heat capacity": -1.5, "standard entropy": 2.1}, "vCPU_hours": 0.023, "longest_run": "phonopy, phonon spectrum and thermal properties from given force constants (2 atoms): 2 s on 4 vCPUs (AMD EPYC)"}, {"method": "PET-OMat, quasi-harmonic to first order, at constant pressure, on a structure that the potential relaxed and DFT didn't, at 300 K", "program": "the learned potential PET-OMat", "relaxed_again_from": "r²SCAN+rVV10", "calculation": "quasi-harmonic phonons in a learned potential", "values": {"heat capacity": 26.3}, "minus_measured": {"heat capacity": 0.2}, "vCPU_hours": 0.038, "longest_run": "The learned potential PET-OMat, relaxation, and quasi-harmonic phonons in supercells (2-atom unit cell): 26 s on 4 vCPUs (AMD EPYC)"}], "GGAs": [{"method": "PBEsol, quasi-harmonic to first order, at constant pressure, with the electrons' part, if any, at 300 K, on the crystal relaxed again in that", "program": "The DFT code; the learned potential PET-OMAD; the learned potential PET-MAD; the learned potential PET-OMat", "relaxed_again_from": "r²SCAN+rVV10", "calculation": "quasi-harmonic phonons", "notes": ["Learned potentials only chose its wavevectors and screened its stability."], "values": {"heat capacity": 26.0}, "minus_measured": {"heat capacity": -0.1}, "vCPU_hours": 0.17, "longest_run": "PBEsol single point (8 atoms, 36 k-points): 9 s on 4 vCPUs (Intel Xeon)"}], "meta-GGAs": [{"method": "r²SCAN+rVV10, quasi-harmonic to first order, at constant pressure, with the electrons' part, if any, at 300 K", "program": "The DFT code; the learned potential PET-OMAD; the learned potential PET-MAD; the learned potential PET-OMat", "structure_from": "r²SCAN+rVV10", "calculation": "quasi-harmonic phonons", "notes": ["Learned potentials only chose its wavevectors and screened its stability."], "values": {"heat capacity": 25.6}, "minus_measured": {"heat capacity": -0.5}, "vCPU_hours": 6.9, "longest_run": "r²SCAN+rVV10 single point (12 atoms, 3×3×3 k-mesh): 6.9 min on 4 vCPUs (Intel Xeon)"}]}}